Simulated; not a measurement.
{"formula": "HfN", "space_group": "Fm-3m", "property": "cell", "units": {"volume": "Å³ per atom", "a": "Å"}, "notes": ["The measured volume is a single paper's, mostly at room temperature, and other papers' can differ from it by 1 or 2%.", "A calculated cell leaves out zero-point and thermal expansion, unless its method names them.", "The starting structure is a measured one from the Crystallography Open Database, with 2 atoms in the primitive cell.", "A method without structure_from relaxed the crystal itself. Its time sums all of its runs on this crystal, with any search of magnetic orders. A method with structure_from starts from that ground state, whose runs its time leaves out, and so does one with relaxed_again_from, which then relaxes the crystal by its own method. Runs on elements and free atoms, which many crystals share, are mostly left out too. Machines differ, so like runs' times can differ severalfold. K-points are counted before symmetry."], "measured": [{"quantity": "volume", "value": 11.53, "conditions": "at an unlisted temperature", "source": "Rudy, Metallurgical Transactions 1, 1249, 1970; COD 1539063"}, {"quantity": "a", "value": 4.518, "conditions": "at an unlisted temperature", "source": "Rudy, Metallurgical Transactions 1, 1249, 1970; COD 1539063"}], "calculated": {"learned potentials": [{"method": "MACE-MPA-0 (a learned potential that was trained on PBE), at its own relaxed structure and not DFT's", "program": "UPET 0.3.1; MACE 0.3.16; ASE 3.30", "calculation": "a look by learned potentials", "values": {"volume": 11.65}, "minus_measured": {"volume": 0.12}, "vCPU_hours": 0.39, "longest_run": "The learned potentials MACE-MPA-0, PET-MAD, PET-OMat and PET-OMATPES, relaxation in each (15 atoms): 41 s on 4 vCPUs (AMD EPYC)", "time_is_shared_with": ["PET-MAD", "PET-OMATPES", "PET-OMat"]}, {"method": "PET-MAD (a learned potential that was trained on r²SCAN), at its own relaxed structure and not DFT's", "program": "UPET 0.3.1; MACE 0.3.16; ASE 3.30", "calculation": "a look by learned potentials", "values": {"volume": 11.62}, "minus_measured": {"volume": 0.09}, "vCPU_hours": 0.39, "longest_run": "The learned potentials MACE-MPA-0, PET-MAD, PET-OMat and PET-OMATPES, relaxation in each (15 atoms): 41 s on 4 vCPUs (AMD EPYC)", "time_is_shared_with": ["PET-OMATPES", "PET-OMat", "MACE-MPA-0"]}, {"method": "PET-OMat (a learned potential that was trained on PBE), at its own relaxed structure and not DFT's", "program": "UPET 0.3.1; MACE 0.3.16; ASE 3.30", "calculation": "a look by learned potentials", "values": {"volume": 11.65}, "minus_measured": {"volume": 0.12}, "vCPU_hours": 0.39, "longest_run": "The learned potentials MACE-MPA-0, PET-MAD, PET-OMat and PET-OMATPES, relaxation in each (15 atoms): 41 s on 4 vCPUs (AMD EPYC)", "time_is_shared_with": ["PET-MAD", "PET-OMATPES", "MACE-MPA-0"]}, {"method": "PET-OMATPES (a learned potential that was trained on r²SCAN), at its own relaxed structure and not DFT's", "program": "UPET 0.3.1; MACE 0.3.16; ASE 3.30", "calculation": "a look by learned potentials", "values": {"volume": 11.48}, "minus_measured": {"volume": -0.05}, "vCPU_hours": 0.39, "longest_run": "The learned potentials MACE-MPA-0, PET-MAD, PET-OMat and PET-OMATPES, relaxation in each (15 atoms): 41 s on 4 vCPUs (AMD EPYC)", "time_is_shared_with": ["PET-MAD", "PET-OMat", "MACE-MPA-0"]}], "the local density approximation": [{"method": "LDA", "program": "our DFT code", "values": {"volume": 11.15, "a": 4.468}, "minus_measured": {"volume": -0.38, "a": -0.05}, "volume_above_measured_percent": -3.3, "vCPU_hours": 0.036, "longest_run": "Our DFT code, LDA relaxation (2 atoms, 21×21×21 k-mesh, 3 steps): 8 s on 4 vCPUs (Intel Xeon)"}], "GGAs": [{"method": "AM05", "program": "VASP 6.6.1", "values": {"volume": 11.38, "a": 4.498}, "minus_measured": {"volume": -0.15, "a": -0.02}, "volume_above_measured_percent": -1.3}, {"method": "BLYP", "program": "our DFT code", "values": {"volume": 12.14, "a": 4.596}, "minus_measured": {"volume": 0.61, "a": 0.078}, "volume_above_measured_percent": 5.3, "vCPU_hours": 0.056, "longest_run": "Our DFT code, BLYP relaxation (2 atoms, 16×16×16 k-mesh, 5 steps): 19 s on 4 vCPUs (Intel Xeon)"}, {"method": "PBE", "program": "VASP 6.6.1", "values": {"volume": 11.76, "a": 4.548}, "minus_measured": {"volume": 0.23, "a": 0.03}, "volume_above_measured_percent": 2.0}, {"method": "PBE", "program": "our DFT code", "values": {"volume": 11.75, "a": 4.547}, "minus_measured": {"volume": 0.22, "a": 0.029}, "volume_above_measured_percent": 2.0, "vCPU_hours": 0.019, "longest_run": "Our DFT code, PBE relaxation (2 atoms, 21×21×21 k-mesh, 4 steps): 5 s on 4 vCPUs (Intel Xeon)"}, {"method": "PBEsol", "program": "our DFT code", "values": {"volume": 11.4, "a": 4.501}, "minus_measured": {"volume": -0.13, "a": -0.017}, "volume_above_measured_percent": -1.1, "vCPU_hours": 0.063, "longest_run": "Our DFT code, PBEsol relaxation (2 atoms, 16×16×16 k-mesh, 5 steps): 27 s on 4 vCPUs (Intel Xeon)"}, {"method": "PBEsol", "program": "VASP 6.6.1", "values": {"volume": 11.42, "a": 4.504}, "minus_measured": {"volume": -0.11, "a": -0.014}, "volume_above_measured_percent": -1.0}, {"method": "revPBE", "program": "our DFT code", "values": {"volume": 11.9, "a": 4.567}, "minus_measured": {"volume": 0.37, "a": 0.049}, "volume_above_measured_percent": 3.3, "vCPU_hours": 0.062, "longest_run": "Our DFT code, revPBE relaxation (2 atoms, 16×16×16 k-mesh, 5 steps): 18 s on 4 vCPUs (Intel Xeon)"}, {"method": "RPBE", "program": "our DFT code", "values": {"volume": 11.96, "a": 4.574}, "minus_measured": {"volume": 0.43, "a": 0.056}, "volume_above_measured_percent": 3.8, "vCPU_hours": 0.079, "longest_run": "Our DFT code, RPBE relaxation (2 atoms, 21×21×21 k-mesh, 3 steps): 22 s on 4 vCPUs (Intel Xeon)"}], "GGAs with dispersion forces": [{"method": "BEEF-vdW", "program": "VASP 6.6.1", "values": {"volume": 11.78, "a": 4.55}, "minus_measured": {"volume": 0.25, "a": 0.032}, "volume_above_measured_percent": 2.2}, {"method": "optB86b-vdW", "program": "VASP 6.6.1", "values": {"volume": 11.58, "a": 4.525}, "minus_measured": {"volume": 0.05, "a": 0.007}, "volume_above_measured_percent": 0.4}, {"method": "optB88-vdW", "program": "VASP 6.6.1", "values": {"volume": 11.71, "a": 4.542}, "minus_measured": {"volume": 0.18, "a": 0.024}, "volume_above_measured_percent": 1.6}, {"method": "PBE+D3", "program": "our DFT code", "values": {"volume": 11.52, "a": 4.517}, "minus_measured": {"volume": -0.01, "a": -0.001}, "volume_above_measured_percent": -0.1, "vCPU_hours": 0.018, "longest_run": "Our DFT code, PBE+D3 relaxation (2 atoms, 21×21×21 k-mesh, 4 steps): 5 s on 4 vCPUs (Intel Xeon)"}, {"method": "rev-vdW-DF2", "program": "VASP 6.6.1", "values": {"volume": 11.59, "a": 4.526}, "minus_measured": {"volume": 0.06, "a": 0.008}, "volume_above_measured_percent": 0.5}, {"method": "revPBE+D3", "program": "our DFT code", "values": {"volume": 11.45, "a": 4.508}, "minus_measured": {"volume": -0.08, "a": -0.01}, "volume_above_measured_percent": -0.7, "vCPU_hours": 0.068, "longest_run": "Our DFT code, revPBE+D3 relaxation (2 atoms, 16×16×16 k-mesh, 5 steps): 26 s on 4 vCPUs (Intel Xeon)"}, {"method": "rVV10", "program": "VASP 6.6.1", "values": {"volume": 12.01, "a": 4.581}, "minus_measured": {"volume": 0.48, "a": 0.063}, "volume_above_measured_percent": 4.2}, {"method": "vdW-DF-cx", "program": "VASP 6.6.1", "values": {"volume": 11.47, "a": 4.511}, "minus_measured": {"volume": -0.06, "a": -0.007}, "volume_above_measured_percent": -0.5}, {"method": "vdW-DF2", "program": "VASP 6.6.1", "values": {"volume": 12.42, "a": 4.632}, "minus_measured": {"volume": 0.89, "a": 0.114}, "volume_above_measured_percent": 7.8}, {"method": "vdW-DF3-opt2", "program": "VASP 6.6.1", "values": {"volume": 11.56, "a": 4.522}, "minus_measured": {"volume": 0.03, "a": 0.004}, "volume_above_measured_percent": 0.3}], "meta-GGAs": [{"method": "LAK", "program": "VASP 6.6.1", "values": {"volume": 11.84, "a": 4.558}, "minus_measured": {"volume": 0.31, "a": 0.04}, "volume_above_measured_percent": 2.7}, {"method": "MS2", "program": "VASP 6.6.1", "values": {"volume": 11.43, "a": 4.505}, "minus_measured": {"volume": -0.1, "a": -0.013}, "volume_above_measured_percent": -0.8}, {"method": "OFR2", "program": "VASP 6.6.1", "values": {"volume": 11.49, "a": 4.514}, "minus_measured": {"volume": -0.04, "a": -0.004}, "volume_above_measured_percent": -0.3}, {"method": "revTPSS", "program": "VASP 6.6.1", "values": {"volume": 11.56, "a": 4.522}, "minus_measured": {"volume": 0.03, "a": 0.004}, "volume_above_measured_percent": 0.2}, {"method": "r²SCAN", "program": "our DFT code", "values": {"volume": 11.58, "a": 4.525}, "minus_measured": {"volume": 0.05, "a": 0.007}, "volume_above_measured_percent": 0.5, "vCPU_hours": 0.069, "longest_run": "Our DFT code, r²SCAN relaxation (2 atoms, 21×21×21 k-mesh, 2 steps): 23 s on 4 vCPUs (Intel Xeon)"}, {"method": "r²SCAN", "program": "VASP 6.6.1", "values": {"volume": 11.57, "a": 4.523}, "minus_measured": {"volume": 0.04, "a": 0.005}, "volume_above_measured_percent": 0.3}, {"method": "r²SCAN", "program": "ABINIT 10.8.3", "values": {"volume": 11.53, "a": 4.519}, "minus_measured": {"volume": 0.0, "a": 0.001}, "volume_above_measured_percent": 0.1}, {"method": "r²SCAN+D3", "program": "our DFT code", "values": {"volume": 11.48, "a": 4.512}, "minus_measured": {"volume": -0.05, "a": -0.006}, "volume_above_measured_percent": -0.4, "vCPU_hours": 0.079, "longest_run": "Our DFT code, r²SCAN+D3 relaxation (2 atoms, 16×16×16 k-mesh, 5 steps): 17 s on 4 vCPUs (Intel Xeon)"}, {"method": "r²SCAN+D4", "program": "our DFT code", "values": {"volume": 11.52, "a": 4.516}, "minus_measured": {"volume": -0.01, "a": -0.002}, "volume_above_measured_percent": -0.1, "vCPU_hours": 0.08, "longest_run": "Our DFT code, r²SCAN+D4 relaxation (2 atoms, 21×21×21 k-mesh, 4 steps): 27 s on 4 vCPUs (Intel Xeon)"}, {"method": "r²SCAN+rVV10", "program": "our DFT code", "values": {"volume": 11.5, "a": 4.515}, "minus_measured": {"volume": -0.03, "a": -0.003}, "volume_above_measured_percent": -0.2, "vCPU_hours": 0.1, "longest_run": "Our DFT code, r²SCAN+rVV10 relaxation (2 atoms, 21×21×21 k-mesh, 4 steps): 23 s on 4 vCPUs (Intel Xeon)"}, {"method": "r²SCAN-L", "program": "VASP 6.6.1", "values": {"volume": 11.68, "a": 4.538}, "minus_measured": {"volume": 0.15, "a": 0.02}, "volume_above_measured_percent": 1.3}, {"method": "SCAN", "program": "VASP 6.6.1", "values": {"volume": 11.45, "a": 4.507}, "minus_measured": {"volume": -0.08, "a": -0.011}, "volume_above_measured_percent": -0.7}], "hybrid functionals": [{"method": "B3LYP", "program": "our DFT code", "values": {"volume": 11.87, "a": 4.562}, "minus_measured": {"volume": 0.34, "a": 0.044}, "volume_above_measured_percent": 2.9, "vCPU_hours": 0.59, "longest_run": "Our DFT code, B3LYP relaxation (2 atoms, 12×12×12 k-mesh, 5 steps): 1.9 min on 16 vCPUs (Intel Xeon)"}, {"method": "HSE06", "program": "our DFT code", "values": {"volume": 11.54, "a": 4.52}, "minus_measured": {"volume": 0.01, "a": 0.002}, "volume_above_measured_percent": 0.1, "vCPU_hours": 1.1, "longest_run": "Our DFT code, HSE06 relaxation (2 atoms, 12×12×12 k-mesh, 4 steps): 3.9 min on 16 vCPUs (Intel Xeon)"}, {"method": "HSE06", "program": "VASP 6.6.1", "values": {"volume": 11.47, "a": 4.51}, "minus_measured": {"volume": -0.06, "a": -0.008}, "volume_above_measured_percent": -0.5}, {"method": "HSE06+D3", "program": "our DFT code", "values": {"volume": 11.24, "a": 4.48}, "minus_measured": {"volume": -0.29, "a": -0.038}, "volume_above_measured_percent": -2.5, "vCPU_hours": 1.2, "longest_run": "Our DFT code, HSE06+D3 relaxation (2 atoms, 12×12×12 k-mesh, 5 steps): 3.9 min on 16 vCPUs (Intel Xeon)"}, {"method": "HSEsol", "program": "our DFT code", "values": {"volume": 11.32, "a": 4.491}, "minus_measured": {"volume": -0.21, "a": -0.027}, "volume_above_measured_percent": -1.8, "vCPU_hours": 0.6, "longest_run": "Our DFT code, HSEsol relaxation (2 atoms, 12×12×12 k-mesh, 5 steps): 1.9 min on 16 vCPUs (Intel Xeon)"}, {"method": "PBE0", "program": "our DFT code", "values": {"volume": 11.55, "a": 4.52}, "minus_measured": {"volume": 0.02, "a": 0.002}, "volume_above_measured_percent": 0.2, "vCPU_hours": 0.74, "longest_run": "Our DFT code, PBE0 relaxation (2 atoms, 12×12×12 k-mesh, 4 steps): 2.4 min on 16 vCPUs (Intel Xeon)"}, {"method": "r²SCAN0", "program": "our DFT code", "values": {"volume": 11.48, "a": 4.512}, "minus_measured": {"volume": -0.05, "a": -0.006}, "volume_above_measured_percent": -0.4, "vCPU_hours": 1.3, "longest_run": "Our DFT code, r²SCAN0 relaxation (2 atoms, 12×12×12 k-mesh, 4 steps): 4.7 min on 16 vCPUs (Intel Xeon)"}, {"method": "r²SCANh", "program": "our DFT code", "values": {"volume": 11.54, "a": 4.519}, "minus_measured": {"volume": 0.01, "a": 0.001}, "volume_above_measured_percent": 0.1, "vCPU_hours": 0.51, "longest_run": "Our DFT code, r²SCANh relaxation (2 atoms, 12×12×12 k-mesh, 4 steps): 96 s on 16 vCPUs (Intel Xeon)"}]}}